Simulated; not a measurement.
{"formula": "Nb3Au", "space_group": "Pm-3n", "property": "sound and Debye temperature", "units": {"Debye temperature": "K"}, "notes": ["The starting structure is a measured one from the Crystallography Open Database, with 8 atoms in the primitive cell.", "Each ground state has the lowest of a few collinear magnetic orders, which needn't be the real crystal's.", "A method without structure_from relaxed the crystal itself. Its time sums all of its runs on this crystal, with any search of magnetic orders. A method with structure_from starts from that ground state, whose runs its time leaves out, and so does one with relaxed_again_from, which then relaxes the crystal by its own method. Runs on elements and free atoms, which many crystals share, are mostly left out too. Machines differ, so like runs' times can differ severalfold. K-points are counted before symmetry."], "notes_on_several_methods": [{"methods": ["B3LYP, from the polycrystal's moduli", "HSE06, from the polycrystal's moduli", "HSEsol, from the polycrystal's moduli", "r²SCANh, from the polycrystal's moduli"], "note": "Those differ slightly, which adds to the error of any difference between the runs, and can by itself fail a check."}], "caution": "Some of these results are doubtful; see the notes after them.", "measured": [{"quantity": "Debye temperature", "value": 253, "conditions": "by calorimetry", "source": "quoted by Flükiger, thesis, 1987"}], "calculated": {"the local density approximation": [{"method": "LDA, from the elastic constants", "program": "our DFT code", "structure_from": "LDA", "calculation": "Christoffel's equation for sound", "values": {"Debye temperature": 314}, "minus_measured": {"Debye temperature": 61}, "vCPU_hours": 0.31, "longest_run": "Our DFT code, LDA relaxation in a fixed cell for the elastic constants (8 atoms, 13×13×13 k-mesh, 5 steps): 37 s on 16 vCPUs (AMD EPYC)"}], "GGAs": [{"method": "AM05, from the elastic constants", "program": "VASP 6.6.1", "structure_from": "AM05", "calculation": "Christoffel's equation for sound", "values": {"Debye temperature": 316}, "minus_measured": {"Debye temperature": 63}}, {"method": "BLYP, from the elastic constants", "program": "our DFT code", "structure_from": "BLYP", "calculation": "Christoffel's equation for sound", "values": {"Debye temperature": 252}, "minus_measured": {"Debye temperature": -1}, "vCPU_hours": 0.36, "longest_run": "Our DFT code, BLYP relaxation in a fixed cell for the elastic constants (8 atoms, 13×13×13 k-mesh, 4 steps): 44 s on 16 vCPUs (Intel Xeon)"}, {"method": "PBE, from the elastic constants", "program": "our DFT code", "structure_from": "PBE", "calculation": "Christoffel's equation for sound", "values": {"Debye temperature": 297}, "minus_measured": {"Debye temperature": 44}, "vCPU_hours": 0.25, "longest_run": "Our DFT code, PBE relaxation in a fixed cell for the elastic constants (8 atoms, 13×13×13 k-mesh, 4 steps): 29 s on 16 vCPUs (AMD EPYC)"}, {"method": "PBEsol, from the elastic constants", "program": "our DFT code", "structure_from": "PBEsol", "calculation": "Christoffel's equation for sound", "values": {"Debye temperature": 311}, "minus_measured": {"Debye temperature": 58}, "vCPU_hours": 0.22, "longest_run": "Our DFT code, PBEsol relaxation in a fixed cell for the elastic constants (8 atoms, 13×13×13 k-mesh, 5 steps): 27 s on 16 vCPUs (AMD EPYC)"}, {"method": "revPBE, from the elastic constants", "program": "our DFT code", "structure_from": "revPBE", "calculation": "Christoffel's equation for sound", "values": {"Debye temperature": 292}, "minus_measured": {"Debye temperature": 39}, "vCPU_hours": 0.41, "longest_run": "Our DFT code, revPBE relaxation in a fixed cell for the elastic constants (8 atoms, 13×13×13 k-mesh, 5 steps): 62 s on 16 vCPUs (Intel Xeon)"}, {"method": "RPBE, from the elastic constants", "program": "our DFT code", "structure_from": "RPBE", "calculation": "Christoffel's equation for sound", "values": {"Debye temperature": 290}, "minus_measured": {"Debye temperature": 37}, "vCPU_hours": 0.3, "longest_run": "Our DFT code, RPBE relaxation in a fixed cell for the elastic constants (8 atoms, 13×13×13 k-mesh, 5 steps): 43 s on 16 vCPUs (AMD EPYC)"}], "GGAs with dispersion forces": [{"method": "BEEF-vdW, from the elastic constants", "program": "VASP 6.6.1", "structure_from": "BEEF-vdW", "calculation": "Christoffel's equation for sound", "values": {"Debye temperature": 289}, "minus_measured": {"Debye temperature": 36}}, {"method": "optB86b-vdW, from the elastic constants", "program": "VASP 6.6.1", "structure_from": "optB86b-vdW", "calculation": "Christoffel's equation for sound", "values": {"Debye temperature": 298}, "minus_measured": {"Debye temperature": 45}}, {"method": "optB88-vdW, from the elastic constants", "program": "VASP 6.6.1", "structure_from": "optB88-vdW", "calculation": "Christoffel's equation for sound", "values": {"Debye temperature": 282}, "minus_measured": {"Debye temperature": 29}}, {"method": "PBE+D3, from the elastic constants", "program": "our DFT code", "structure_from": "PBE+D3", "calculation": "Christoffel's equation for sound", "values": {"Debye temperature": 312}, "minus_measured": {"Debye temperature": 59}, "vCPU_hours": 0.31, "longest_run": "Our DFT code, PBE+D3 relaxation in a fixed cell for the elastic constants (8 atoms, 13×13×13 k-mesh, 4 steps): 39 s on 16 vCPUs (Intel Xeon)"}, {"method": "rev-vdW-DF2, from the elastic constants", "program": "VASP 6.6.1", "structure_from": "rev-vdW-DF2", "calculation": "Christoffel's equation for sound", "values": {"Debye temperature": 296}, "minus_measured": {"Debye temperature": 43}}, {"method": "revPBE+D3, from the elastic constants", "program": "our DFT code", "structure_from": "revPBE+D3", "calculation": "Christoffel's equation for sound", "values": {"Debye temperature": 323}, "minus_measured": {"Debye temperature": 70}, "vCPU_hours": 0.32, "longest_run": "Our DFT code, revPBE+D3 relaxation in a fixed cell for the elastic constants (8 atoms, 13×13×13 k-mesh, 4 steps): 39 s on 16 vCPUs (Intel Xeon)"}, {"method": "rVV10, from the elastic constants", "program": "VASP 6.6.1", "structure_from": "rVV10", "calculation": "Christoffel's equation for sound", "values": {"Debye temperature": 288}, "minus_measured": {"Debye temperature": 35}}, {"method": "vdW-DF-cx, from the elastic constants", "program": "VASP 6.6.1", "structure_from": "vdW-DF-cx", "calculation": "Christoffel's equation for sound", "values": {"Debye temperature": 305}, "minus_measured": {"Debye temperature": 52}}, {"method": "vdW-DF2, from the elastic constants", "program": "VASP 6.6.1", "structure_from": "vdW-DF2", "calculation": "Christoffel's equation for sound", "values": {"Debye temperature": 247}, "minus_measured": {"Debye temperature": -6}}, {"method": "vdW-DF3-opt2, from the elastic constants", "program": "VASP 6.6.1", "structure_from": "vdW-DF3-opt2", "calculation": "Christoffel's equation for sound", "values": {"Debye temperature": 297}, "minus_measured": {"Debye temperature": 44}}], "meta-GGAs": [{"method": "LAK, from the elastic constants", "program": "VASP 6.6.1", "structure_from": "LAK", "calculation": "Christoffel's equation for sound", "magnetic_order_of_its_ground_state": "ferromagnetic, undecided", "values": {"Debye temperature": 320}, "minus_measured": {"Debye temperature": 67}}, {"method": "MS2, from the elastic constants", "program": "VASP 6.6.1", "structure_from": "MS2", "calculation": "Christoffel's equation for sound", "values": {"Debye temperature": 313}, "minus_measured": {"Debye temperature": 60}}, {"method": "OFR2, from the elastic constants", "program": "VASP 6.6.1", "structure_from": "OFR2", "calculation": "Christoffel's equation for sound", "values": {"Debye temperature": 305}, "minus_measured": {"Debye temperature": 52}}, {"method": "revTPSS, from the elastic constants", "program": "VASP 6.6.1", "structure_from": "revTPSS", "calculation": "Christoffel's equation for sound", "values": {"Debye temperature": 316}, "minus_measured": {"Debye temperature": 63}}, {"method": "r²SCAN+D3, from the elastic constants", "program": "our DFT code", "structure_from": "r²SCAN+D3", "calculation": "Christoffel's equation for sound", "magnetic_order_of_its_ground_state": "ferromagnetic, undecided", "values": {"Debye temperature": 314}, "minus_measured": {"Debye temperature": 61}, "vCPU_hours": 3.2, "longest_run": "Our DFT code, r²SCAN+D3 relaxation in a fixed cell for the elastic constants (8 atoms, 13×13×13 k-mesh, spin-polarised, 4 steps): 5.3 min on 16 vCPUs (Intel Xeon)"}, {"method": "r²SCAN+rVV10, from the elastic constants", "program": "our DFT code", "structure_from": "r²SCAN+rVV10", "calculation": "Christoffel's equation for sound", "magnetic_order_of_its_ground_state": "ferromagnetic, undecided", "values": {"Debye temperature": 312}, "minus_measured": {"Debye temperature": 59}, "vCPU_hours": 2.8, "longest_run": "Our DFT code, r²SCAN+rVV10 relaxation in a fixed cell for the elastic constants (8 atoms, 13×13×13 k-mesh, spin-polarised, 5 steps): 4.1 min on 16 vCPUs (Intel Xeon)"}, {"method": "r²SCAN, from the elastic constants", "program": "VASP 6.6.1", "structure_from": "r²SCAN", "calculation": "Christoffel's equation for sound", "magnetic_order_of_its_ground_state": "ferromagnetic, undecided", "values": {"Debye temperature": 311}, "minus_measured": {"Debye temperature": 58}}, {"method": "SCAN, from the elastic constants", "program": "VASP 6.6.1", "structure_from": "SCAN", "calculation": "Christoffel's equation for sound", "magnetic_order_of_its_ground_state": "ferromagnetic, undecided", "values": {"Debye temperature": 318}, "minus_measured": {"Debye temperature": 65}}], "hybrid functionals": [{"method": "B3LYP, from the polycrystal's moduli", "program": "our DFT code", "structure_from": "B3LYP", "calculation": "small strains in a hybrid", "magnetic_order_of_its_ground_state": "ferromagnetic", "notes": ["With unscreened exchange a metal's shear constants may be further off."], "caution": "Some of these results are doubtful; see the notes after them.", "values": {"Debye temperature": 292}, "minus_measured": {"Debye temperature": 39}, "vCPU_hours": 8.7, "longest_run": "Our DFT code, B3LYP relaxation in a fixed cell for the elastic constants (8 atoms, 54 k-points, spin-polarised, 7 steps): 6.1 min on 16 vCPUs (AMD EPYC)", "notes_on_the_results": {"notes": ["Our DFT code strained the relaxed crystal in B3LYP. Its largest moment is 0.19 μB. Its stresses are corrected for a coarse k-mesh by runs of r²SCAN.", "With 125 k-points on the coarse mesh in place of 54, the bulk and shear moduli are 178 and 51.7 GPa, and single strains' stiffnesses move by up to 12%."]}}, {"method": "HSE06, from the polycrystal's moduli", "program": "our DFT code", "structure_from": "HSE06", "calculation": "small strains in HSE06", "magnetic_order_of_its_ground_state": "ferromagnetic", "caution": "Some of these results are doubtful; see the notes after them.", "values": {"Debye temperature": 331}, "minus_measured": {"Debye temperature": 78}, "vCPU_hours": 9.2, "longest_run": "Our DFT code, HSE06 relaxation in a fixed cell for the elastic constants (8 atoms, 54 k-points, spin-polarised, 4 steps): 5.2 min on 16 vCPUs (Intel Xeon)", "notes_on_the_results": {"notes": ["Our DFT code strained the relaxed crystal in HSE06. Its largest moment is 0.28 μB. Its stresses are corrected for a coarse k-mesh by runs of r²SCAN.", "With 125 k-points on the coarse mesh in place of 54, the bulk and shear moduli are 196 and 72.1 GPa, and single strains' stiffnesses move by up to 5%."]}}, {"method": "HSEsol, from the polycrystal's moduli", "program": "our DFT code", "structure_from": "HSEsol", "calculation": "small strains in a hybrid", "magnetic_order_of_its_ground_state": "ferromagnetic", "caution": "Some of these results are doubtful; see the notes after them.", "values": {"Debye temperature": 335}, "minus_measured": {"Debye temperature": 82}, "vCPU_hours": 25, "longest_run": "Our DFT code, r²SCAN relaxation in a fixed cell for the elastic constants, with its SCF unconverged (8 atoms, 13×13×13 k-mesh, spin-polarised): 20 min on 16 vCPUs (Intel Xeon)", "notes_on_the_results": {"notes": ["Our DFT code strained the relaxed crystal in HSEsol. Its largest moment is 0.25 μB. Its stresses are corrected for a coarse k-mesh by runs of r²SCAN.", "With 125 k-points on the coarse mesh in place of 54, the bulk and shear moduli are 202 and 74.4 GPa, and single strains' stiffnesses move by up to 6%."]}}, {"method": "r²SCANh, from the polycrystal's moduli", "program": "our DFT code", "structure_from": "r²SCANh", "calculation": "small strains in a hybrid", "magnetic_order_of_its_ground_state": "ferromagnetic", "notes": ["With unscreened exchange a metal's shear constants may be further off."], "caution": "Some of these results are doubtful; see the notes after them.", "values": {"Debye temperature": 330}, "minus_measured": {"Debye temperature": 77}, "vCPU_hours": 12, "longest_run": "Our DFT code, r²SCANh relaxation in a fixed cell for the elastic constants (8 atoms, 54 k-points, spin-polarised, 4 steps): 7.4 min on 16 vCPUs (Intel Xeon)", "notes_on_the_results": {"notes": ["Our DFT code strained the relaxed crystal in r²SCANh. Its largest moment is 0.29 μB. Its stresses are corrected for a coarse k-mesh by runs of r²SCAN.", "With 125 k-points on the coarse mesh in place of 54, the bulk and shear moduli are 196 and 71.9 GPa, and single strains' stiffnesses move by up to 3%."]}}]}, "without_a_value": [{"methods": ["small strains in HSE06, on HSE06+D3 in our DFT code"], "why": "It gave no result. The electrons did not reach self-consistency."}, {"methods": ["small strains in a hybrid, on PBE0 in our DFT code"], "why": "It ran, and gave no value of this that we count. Its report says: There are no reliable elastic constants in PBE0. A strained cell lies 4.4 meV per atom higher than it would if its stress were linear in the strain, so the stresses give no reliable elastic constants. That can happen where a strain lets an open shell's orbitals or spins settle into another state, or where the crystal is near an instability."}, {"methods": ["small strains in a hybrid, on r²SCAN0 in our DFT code"], "why": "It ran, and gave no value of this that we count. Its report says: There are no reliable elastic constants in r²SCAN0. A strained cell lies 14.7 meV per atom higher than it would if its stress were linear in the strain, so the stresses give no reliable elastic constants. That can happen where a strain lets an open shell's orbitals or spins settle into another state, or where the crystal is near an instability."}, {"methods": ["Christoffel's equation for sound, on r²SCAN in our DFT code"], "why": "It ran, and gave no value of this that we count. Its report says: Sound, from the elastic constants by our DFT code's r²SCAN: not settled. A strained cell lies 0.6 meV per atom higher than it would if its stress were linear in the strain, so the stresses give no reliable elastic constants. That can happen where a strain lets an open shell's orbitals or spins settle into another state, or where the crystal is near an instability."}, {"methods": ["Christoffel's equation for sound, on r²SCAN+D4 in our DFT code"], "why": "It ran, and gave no value of this that we count. Its report says: Sound, from the elastic constants by our DFT code's r²SCAN+D4: not settled. A strained cell lies 0.5 meV per atom higher than it would if its stress were linear in the strain, so the stresses give no reliable elastic constants. That can happen where a strain lets an open shell's orbitals or spins settle into another state, or where the crystal is near an instability."}], "notes_on_the_results": {"notes_on_several_methods": [{"methods": ["B3LYP, from the polycrystal's moduli", "HSE06, from the polycrystal's moduli", "HSEsol, from the polycrystal's moduli", "r²SCANh, from the polycrystal's moduli"], "note": "r²SCAN has next to no gap there, so that correction is rough."}]}}